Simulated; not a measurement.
{"formula": "Os", "space_group": "P6_3/mmc", "property": "heat capacity and entropy", "units": {"heat capacity": "J/(K·mol of atoms)", "standard entropy": "J/(K·mol of atoms)"}, "notes": ["A measured heat capacity is at constant pressure, and so tends to lie above one at constant volume. It also includes any share of the spins and of the conduction electrons.", "A measured entropy includes any share of the spins and of the conduction electrons, and what expansion adds, which a value at a fixed volume leaves out.", "The starting structure is a measured one from the Crystallography Open Database, with 2 atoms in the primitive cell.", "A method without structure_from relaxed the crystal itself. Its time sums all of its runs on this crystal, with any search of magnetic orders. A method with structure_from starts from that ground state, whose runs its time leaves out, and so does one with relaxed_again_from, which then relaxes the crystal by its own method. Runs on elements and free atoms, which many crystals share, are mostly left out too. Machines differ, so like runs' times can differ severalfold. K-points are counted before symmetry."], "measured": [{"quantity": "heat capacity", "value": 24.69, "conditions": "at 298.15 K, from heat-capacity and enthalpy measurements", "source": "assessed by Arblaster, Johnson Matthey Technology Review, 2020"}, {"quantity": "standard entropy", "value": 32.56, "conditions": "at 298.15 K, from measured heat capacities", "source": "assessed by Arblaster, Johnson Matthey Technology Review, 2020"}], "calculated": {"learned potentials": [{"method": "PET-MAD, quasi-harmonic to first order, at constant pressure, on a structure that the potential relaxed and DFT didn't, at 300 K", "program": "the learned potential PET-MAD", "relaxed_again_from": "r²SCAN", "calculation": "quasi-harmonic phonons in a learned potential", "values": {"heat capacity": 23.9}, "minus_measured": {"heat capacity": -0.8}, "vCPU_hours": 0.057, "longest_run": "The learned potential PET-MAD, relaxation, and quasi-harmonic phonons in supercells (2-atom unit cell): 39 s on 4 vCPUs (AMD EPYC)"}, {"method": "PET-OMAD, quasi-harmonic to first order, at constant pressure, on a structure that the potential relaxed and DFT didn't, at 300 K", "program": "the learned potential PET-OMAD", "relaxed_again_from": "r²SCAN", "calculation": "quasi-harmonic phonons in a learned potential", "values": {"heat capacity": 23.7}, "minus_measured": {"heat capacity": -1.0}, "vCPU_hours": 0.039, "longest_run": "The learned potential PET-OMAD, relaxation, and quasi-harmonic phonons in supercells (2-atom unit cell): 26 s on 4 vCPUs (AMD EPYC)"}, {"method": "PET-OMat, quasi-harmonic to first order, at constant pressure, on a structure that the potential relaxed and DFT didn't, at 300 K", "program": "the learned potential PET-OMat", "relaxed_again_from": "r²SCAN", "calculation": "quasi-harmonic phonons in a learned potential", "values": {"heat capacity": 24.0}, "minus_measured": {"heat capacity": -0.7}, "vCPU_hours": 0.039, "longest_run": "The learned potential PET-OMat, relaxation, and quasi-harmonic phonons in supercells (2-atom unit cell): 27 s on 4 vCPUs (AMD EPYC)"}], "GGAs": [{"method": "PBEsol, quasi-harmonic to first order, at constant pressure, with the electrons' part, if any, at 300 K, on the crystal relaxed again in that", "program": "The DFT code; the learned potential PET-OMAD; the learned potential PET-MAD; the learned potential PET-OMat", "relaxed_again_from": "r²SCAN", "calculation": "quasi-harmonic phonons", "notes": ["Learned potentials only chose its wavevectors and screened its stability."], "values": {"heat capacity": 24.2}, "minus_measured": {"heat capacity": -0.5}, "vCPU_hours": 0.55, "longest_run": "PBEsol single point (8 atoms, 252 k-points): 39 s on 4 vCPUs (Intel Xeon)"}], "meta-GGAs": [{"method": "r²SCAN, quasi-harmonic to first order, at constant pressure, with the electrons' part, if any, at 300 K", "program": "The DFT code; the learned potential PET-OMAD; the learned potential PET-MAD; the learned potential PET-OMat", "structure_from": "r²SCAN", "calculation": "quasi-harmonic phonons", "notes": ["Learned potentials only chose its wavevectors and screened its stability."], "values": {"heat capacity": 24.2}, "minus_measured": {"heat capacity": -0.5}, "vCPU_hours": 1.1, "H100_GPU_hours": 0.0008, "longest_run": "r²SCAN single point (8 atoms, 288 k-points): 97 s on 4 vCPUs (Intel Xeon)"}]}}